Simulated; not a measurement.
{"formula": "TbN", "space_group": "Fm-3m", "property": "magnetic order and moments", "units": {}, "notes": ["A real order can be non-collinear, or repeat over a longer distance than any of the few arrangements that are calculated.", "The measured volume is a single paper's, mostly at room temperature, and other papers' can differ from it by 1 or 2%.", "The starting structure is a measured one from the Crystallography Open Database, with 2 atoms in the primitive cell.", "Our PAW files hold the 4f electrons of Tb in the core, as those of a trivalent ion, so its 4f moments and levels are left out unless a method treats that shell by name.", "A method without structure_from relaxed the crystal itself. Its time sums all of its runs on this crystal, with any search of magnetic orders. A method with structure_from starts from that ground state, whose runs its time leaves out, and so does one with relaxed_again_from, which then relaxes the crystal by its own method. Runs on elements and free atoms, which many crystals share, are mostly left out too. Machines differ, so like runs' times can differ severalfold. K-points are counted before symmetry."], "measured": [{"quantity": "magnetic order", "value": "ferromagnetic", "conditions": "at 1.3 K, by neutron diffraction", "source": "Wilkinson et al., Journal of Applied Physics, 1960", "remark": "The calculation holds the 4f electrons of Tb in the core, and so leaves out their moments."}], "calculated": {"the local density approximation": [{"method": "LDA, among collinear orders", "program": "our DFT code", "values": {"magnetic order": "none"}, "volume_above_measured_percent": -5.0, "vCPU_hours": 0.051, "longest_run": "Our DFT code, LDA relaxation (2 atoms, 19×19×19 k-mesh, 4 steps): 14 s on 4 vCPUs (Intel Xeon)"}], "GGAs": [{"method": "AM05, among collinear orders", "program": "VASP 6.6.1", "values": {"magnetic order": "none"}, "volume_above_measured_percent": -2.7}, {"method": "BLYP, among collinear orders", "program": "our DFT code", "values": {"magnetic order": "none"}, "volume_above_measured_percent": 4.3, "vCPU_hours": 0.026, "longest_run": "Our DFT code, BLYP relaxation (2 atoms, 9×9×9 k-mesh, 6 steps): 8 s on 4 vCPUs (Intel Xeon)"}, {"method": "PBE, among collinear orders", "program": "our DFT code", "values": {"magnetic order": "none"}, "volume_above_measured_percent": 0.8, "vCPU_hours": 0.049, "longest_run": "Our DFT code, PBE relaxation (2 atoms, 19×19×19 k-mesh, 4 steps): 15 s on 4 vCPUs (Intel Xeon)"}, {"method": "PBEsol, among collinear orders", "program": "our DFT code", "values": {"magnetic order": "none"}, "volume_above_measured_percent": -2.6, "vCPU_hours": 0.044, "longest_run": "Our DFT code, PBEsol relaxation (2 atoms, 15×15×15 k-mesh, 4 steps): 9 s on 4 vCPUs (Intel Xeon)"}, {"method": "revPBE, among collinear orders", "program": "our DFT code", "values": {"magnetic order": "none"}, "volume_above_measured_percent": 2.5, "vCPU_hours": 0.053, "longest_run": "Our DFT code, revPBE relaxation (2 atoms, 19×19×19 k-mesh, 4 steps): 15 s on 4 vCPUs (Intel Xeon)"}, {"method": "RPBE, among collinear orders", "program": "our DFT code", "values": {"magnetic order": "none"}, "volume_above_measured_percent": 3.1, "vCPU_hours": 0.047, "longest_run": "Our DFT code, RPBE relaxation (2 atoms, 15×15×15 k-mesh, 7 steps): 14 s on 4 vCPUs (Intel Xeon)"}], "GGAs with dispersion forces": [{"method": "BEEF-vdW, among collinear orders", "program": "VASP 6.6.1", "values": {"magnetic order": "none"}, "volume_above_measured_percent": 1.4}, {"method": "optB86b-vdW, among collinear orders", "program": "VASP 6.6.1", "values": {"magnetic order": "none"}, "volume_above_measured_percent": -1.1}, {"method": "optB88-vdW, among collinear orders", "program": "VASP 6.6.1", "values": {"magnetic order": "none"}, "volume_above_measured_percent": 0.1}, {"method": "PBE+D3, among collinear orders", "program": "our DFT code", "values": {"magnetic order": "none"}, "volume_above_measured_percent": -1.4, "vCPU_hours": 0.053, "longest_run": "Our DFT code, PBE+D3 relaxation (2 atoms, 19×19×19 k-mesh, 4 steps): 16 s on 4 vCPUs (Intel Xeon)"}, {"method": "rev-vdW-DF2, among collinear orders", "program": "VASP 6.6.1", "values": {"magnetic order": "none"}, "volume_above_measured_percent": -1.0}, {"method": "revPBE+D3, among collinear orders", "program": "our DFT code", "values": {"magnetic order": "none"}, "volume_above_measured_percent": -1.7, "vCPU_hours": 0.042, "longest_run": "Our DFT code, revPBE+D3 relaxation (2 atoms, 15×15×15 k-mesh, 4 steps): 10 s on 4 vCPUs (Intel Xeon)"}, {"method": "rVV10, among collinear orders", "program": "VASP 6.6.1", "values": {"magnetic order": "none"}, "volume_above_measured_percent": 2.7}, {"method": "vdW-DF-cx, among collinear orders", "program": "VASP 6.6.1", "values": {"magnetic order": "none"}, "volume_above_measured_percent": -2.0}, {"method": "vdW-DF2, among collinear orders", "program": "VASP 6.6.1", "values": {"magnetic order": "none"}, "volume_above_measured_percent": 6.5}, {"method": "vdW-DF3-opt2, among collinear orders", "program": "VASP 6.6.1", "values": {"magnetic order": "none"}, "volume_above_measured_percent": -1.4}], "meta-GGAs": [{"method": "LAK, among collinear orders", "program": "VASP 6.6.1", "values": {"magnetic order": "none"}, "volume_above_measured_percent": 2.1}, {"method": "MS2, among collinear orders", "program": "VASP 6.6.1", "values": {"magnetic order": "none"}, "volume_above_measured_percent": -2.2}, {"method": "revTPSS, among collinear orders", "program": "VASP 6.6.1", "values": {"magnetic order": "none"}, "volume_above_measured_percent": -0.8}, {"method": "r²SCAN+D3, among collinear orders", "program": "our DFT code", "values": {"magnetic order": "none"}, "volume_above_measured_percent": -1.4, "vCPU_hours": 0.067, "longest_run": "Our DFT code, r²SCAN+D3 single point (2 atoms, 14×14×14 k-mesh): 10 s on 4 vCPUs (Intel Xeon)"}, {"method": "r²SCAN+D4, among collinear orders", "program": "our DFT code", "values": {"magnetic order": "none"}, "volume_above_measured_percent": -1.1, "vCPU_hours": 0.063, "longest_run": "Our DFT code, r²SCAN+D4 relaxation (2 atoms, 9×9×9 k-mesh, 4 steps): 10 s on 4 vCPUs (Intel Xeon)"}, {"method": "r²SCAN+rVV10, among collinear orders", "program": "our DFT code", "values": {"magnetic order": "none"}, "volume_above_measured_percent": -1.3, "vCPU_hours": 0.057, "longest_run": "Our DFT code, r²SCAN+rVV10 relaxation (2 atoms, 9×9×9 k-mesh, 4 steps): 11 s on 4 vCPUs (Intel Xeon)"}, {"method": "r²SCAN, among collinear orders", "program": "our DFT code", "values": {"magnetic order": "none"}, "volume_above_measured_percent": -0.4, "vCPU_hours": 0.038, "longest_run": "Our DFT code, r²SCAN relaxation (2 atoms, 9×9×9 k-mesh, 5 steps): 6 s on 4 vCPUs (AMD EPYC)"}, {"method": "r²SCAN, among collinear orders", "program": "VASP 6.6.1", "values": {"magnetic order": "none"}, "volume_above_measured_percent": -0.2}, {"method": "SCAN, among collinear orders", "program": "VASP 6.6.1", "values": {"magnetic order": "none"}, "volume_above_measured_percent": -1.6}], "hybrid functionals": [{"method": "B3LYP, among a few collinear orders from r²SCAN's search", "program": "our DFT code", "values": {"magnetic order": "none"}, "volume_above_measured_percent": 2.2, "vCPU_hours": 0.25, "longest_run": "Our DFT code, B3LYP relaxation (2 atoms, 7×7×7 k-mesh, 5 steps): 27 s on 16 vCPUs (Intel Xeon)"}, {"method": "HSE06+D3, among a few collinear orders from r²SCAN's search", "program": "our DFT code", "values": {"magnetic order": "none"}, "volume_above_measured_percent": -3.7, "vCPU_hours": 0.17, "longest_run": "Our DFT code, HSE06+D3 relaxation (2 atoms, 7×7×7 k-mesh, 5 steps): 19 s on 16 vCPUs (AMD EPYC)"}, {"method": "HSE06, among a few collinear orders from r²SCAN's search", "program": "our DFT code", "values": {"magnetic order": "none"}, "volume_above_measured_percent": -0.7, "vCPU_hours": 0.23, "longest_run": "Our DFT code, HSE06 relaxation (2 atoms, 7×7×7 k-mesh, 4 steps): 31 s on 16 vCPUs (Intel Xeon)"}, {"method": "HSEsol, among a few collinear orders from r²SCAN's search", "program": "our DFT code", "values": {"magnetic order": "none"}, "volume_above_measured_percent": -2.9, "vCPU_hours": 0.33, "longest_run": "Our DFT code, HSEsol relaxation (2 atoms, 7×7×7 k-mesh, 5 steps): 31 s on 16 vCPUs (Intel Xeon)"}, {"method": "PBE0, among a few collinear orders from r²SCAN's search", "program": "our DFT code", "values": {"magnetic order": "none"}, "volume_above_measured_percent": -0.6, "vCPU_hours": 0.29, "longest_run": "Our DFT code, PBE0 relaxation (2 atoms, 7×7×7 k-mesh, 4 steps): 42 s on 16 vCPUs (AMD EPYC)"}, {"method": "r²SCAN0, among a few collinear orders from r²SCAN's search", "program": "our DFT code", "values": {"magnetic order": "none"}, "volume_above_measured_percent": -1.1, "vCPU_hours": 0.33, "longest_run": "Our DFT code, r²SCAN0 relaxation (2 atoms, 7×7×7 k-mesh, 4 steps): 29 s on 16 vCPUs (Intel Xeon)"}, {"method": "r²SCANh, among a few collinear orders from r²SCAN's search", "program": "our DFT code", "values": {"magnetic order": "none"}, "volume_above_measured_percent": -0.7, "vCPU_hours": 0.34, "longest_run": "Our DFT code, r²SCANh single point with band energies (2 atoms, 8×8×8 k-mesh, bands at 1 k-point): 30 s on 16 vCPUs (Intel Xeon)"}]}, "without_a_value": [{"methods": ["OFR2 in VASP"], "why": "Our set-up doesn't run it."}]}